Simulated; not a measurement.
{"formula": "FeSO4", "space_group": "Pnma", "property": "cell", "units": {"volume": "Å³ per atom", "a": "Å", "b": "Å", "c": "Å"}, "notes": ["The measured volume is a single paper's, mostly at room temperature, and other papers' can differ from it by 1 or 2%.", "A calculated cell leaves out zero-point and thermal expansion, unless its method names them.", "The starting structure is a measured one from the Crystallography Open Database, with 24 atoms in the primitive cell.", "The ground states with a U are in r²SCAN+U (U = 2.5 eV on Fe) and PBE+U (U = 3.5 eV on Fe).", "Each ground state has the lowest of a few collinear magnetic orders, which needn't be the real crystal's.", "A method without structure_from relaxed the crystal itself. Its time sums all of its runs on this crystal, with any search of magnetic orders. A method with structure_from starts from that ground state, whose runs its time leaves out, and so does one with relaxed_again_from, which then relaxes the crystal by its own method. Runs on elements and free atoms, which many crystals share, are mostly left out too. Machines differ, so like runs' times can differ severalfold. K-points are counted before symmetry."], "caution": "Some of these results are doubtful; see the notes after them.", "measured": [{"quantity": "volume", "value": 11.81, "conditions": "at an unlisted temperature", "source": "Weil, Acta Crystallographica E, 2007; COD 2216658"}, {"quantity": "a", "value": 8.704, "conditions": "at an unlisted temperature", "source": "Weil, Acta Crystallographica E, 2007; COD 2216658"}, {"quantity": "b", "value": 6.801, "conditions": "at an unlisted temperature", "source": "Weil, Acta Crystallographica E, 2007; COD 2216658"}, {"quantity": "c", "value": 4.787, "conditions": "at an unlisted temperature", "source": "Weil, Acta Crystallographica E, 2007; COD 2216658"}], "calculated": {"learned potentials": [{"method": "PET-OMATPES (a learned potential that was trained on r²SCAN), at its own relaxed structure and not DFT's", "program": "UPET 0.3.1; MACE 0.3.16; ASE 3.30", "calculation": "a look by learned potentials", "values": {"volume": 11.7}, "minus_measured": {"volume": -0.11}, "vCPU_hours": 0.62, "longest_run": "The learned potentials MACE-MPA-0, PET-MAD, PET-OMat and PET-OMATPES, relaxation in each (32 atoms): 1.9 min on 4 vCPUs (AMD EPYC)"}], "the local density approximation": [{"method": "LDA", "program": "our DFT code", "notes": ["The ground state's runs didn't search the filling of the open d or f shell, so a state of lower energy, perhaps with a gap, may have been missed."], "values": {"volume": 10.94, "a": 8.75, "b": 6.287, "c": 4.775}, "minus_measured": {"volume": -0.87, "a": 0.046, "b": -0.514, "c": -0.012}, "volume_above_measured_percent": -7.3, "magnetic_order": "antiferromagnetic", "vCPU_hours": 3.8, "longest_run": "Our DFT code, LDA single point with band energies (48 atoms, 192 k-points, bands at 111 k-points, spin-polarised): 2.1 min on 16 vCPUs (AMD EPYC)"}], "GGAs": [{"method": "AM05", "program": "VASP 6.6.1", "notes": ["The ground state's runs didn't search the filling of the open d or f shell, so a state of lower energy, perhaps with a gap, may have been missed."], "values": {"volume": 11.8, "a": 8.73, "b": 6.685, "c": 4.851}, "minus_measured": {"volume": -0.01, "a": 0.026, "b": -0.116, "c": 0.064}, "volume_above_measured_percent": -0.1, "magnetic_order": "antiferromagnetic"}, {"method": "BLYP", "program": "our DFT code", "values": {"volume": 12.81, "a": 8.86, "b": 7.026, "c": 4.939}, "minus_measured": {"volume": 1.0, "a": 0.156, "b": 0.225, "c": 0.152}, "volume_above_measured_percent": 8.5, "magnetic_order": "antiferromagnetic", "vCPU_hours": 2.1, "longest_run": "Our DFT code, BLYP single point with band energies (48 atoms, 72 k-points, bands at 73 k-points, spin-polarised): 2.2 min on 16 vCPUs (AMD EPYC)"}, {"method": "PBE", "program": "VASP 6.6.1", "values": {"volume": 12.31, "a": 8.778, "b": 6.893, "c": 4.882}, "minus_measured": {"volume": 0.5, "a": 0.074, "b": 0.092, "c": 0.095}, "volume_above_measured_percent": 4.2, "magnetic_order": "antiferromagnetic"}, {"method": "PBE", "program": "our DFT code", "values": {"volume": 12.34, "a": 8.784, "b": 6.901, "c": 4.885}, "minus_measured": {"volume": 0.53, "a": 0.08, "b": 0.1, "c": 0.098}, "volume_above_measured_percent": 4.5, "magnetic_order": "antiferromagnetic", "vCPU_hours": 2.3, "longest_run": "Our DFT code, PBE single point with band energies (48 atoms, 72 k-points, bands at 73 k-points, spin-polarised): 93 s on 16 vCPUs (AMD EPYC)"}, {"method": "PBEsol", "program": "our DFT code", "values": {"volume": 11.67, "a": 8.69, "b": 6.693, "c": 4.815}, "minus_measured": {"volume": -0.14, "a": -0.014, "b": -0.108, "c": 0.028}, "volume_above_measured_percent": -1.2, "magnetic_order": "antiferromagnetic", "vCPU_hours": 2.7, "longest_run": "Our DFT code, PBEsol single point with band energies (48 atoms, 160 k-points, bands at 79 k-points, spin-polarised): 97 s on 16 vCPUs (AMD EPYC)"}, {"method": "PBEsol", "program": "VASP 6.6.1", "values": {"volume": 11.68, "a": 8.685, "b": 6.706, "c": 4.812}, "minus_measured": {"volume": -0.13, "a": -0.019, "b": -0.095, "c": 0.025}, "volume_above_measured_percent": -1.1, "magnetic_order": "antiferromagnetic"}, {"method": "revPBE", "program": "our DFT code", "values": {"volume": 12.89, "a": 8.861, "b": 7.056, "c": 4.948}, "minus_measured": {"volume": 1.08, "a": 0.157, "b": 0.255, "c": 0.161}, "volume_above_measured_percent": 9.2, "magnetic_order": "antiferromagnetic", "vCPU_hours": 2.4, "longest_run": "Our DFT code, revPBE single point with band energies (48 atoms, 72 k-points, bands at 73 k-points, spin-polarised): 1.7 min on 16 vCPUs (Intel Xeon)"}, {"method": "RPBE", "program": "our DFT code", "values": {"volume": 13.07, "a": 8.89, "b": 7.107, "c": 4.966}, "minus_measured": {"volume": 1.26, "a": 0.186, "b": 0.306, "c": 0.179}, "volume_above_measured_percent": 10.7, "magnetic_order": "antiferromagnetic", "vCPU_hours": 2.0, "longest_run": "Our DFT code, RPBE single point with band energies (48 atoms, 72 k-points, bands at 73 k-points, spin-polarised): 91 s on 16 vCPUs (AMD EPYC)"}], "GGAs with dispersion forces": [{"method": "BEEF-vdW", "program": "VASP 6.6.1", "values": {"volume": 12.55, "a": 8.826, "b": 6.978, "c": 4.889}, "minus_measured": {"volume": 0.74, "a": 0.122, "b": 0.177, "c": 0.102}, "volume_above_measured_percent": 6.3, "magnetic_order": "antiferromagnetic"}, {"method": "optB86b-vdW", "program": "VASP 6.6.1", "values": {"volume": 11.79, "a": 8.745, "b": 6.739, "c": 4.802}, "minus_measured": {"volume": -0.02, "a": 0.041, "b": -0.062, "c": 0.015}, "volume_above_measured_percent": -0.1, "magnetic_order": "antiferromagnetic"}, {"method": "optB88-vdW", "program": "VASP 6.6.1", "values": {"volume": 11.9, "a": 8.765, "b": 6.771, "c": 4.813}, "minus_measured": {"volume": 0.09, "a": 0.061, "b": -0.03, "c": 0.026}, "volume_above_measured_percent": 0.8, "magnetic_order": "antiferromagnetic"}, {"method": "PBE+D3", "program": "our DFT code", "caution": "Some of these results are doubtful; see the notes after them.", "values": {"volume": 11.93, "a": 8.749, "b": 6.784, "c": 4.825}, "minus_measured": {"volume": 0.12, "a": 0.045, "b": -0.017, "c": 0.038}, "volume_above_measured_percent": 1.1, "magnetic_order": "antiferromagnetic", "vCPU_hours": 2.5, "longest_run": "Our DFT code, PBE+D3 single point with band energies (48 atoms, 72 k-points, bands at 49 k-points, spin-polarised): 2.2 min on 16 vCPUs (AMD EPYC)"}, {"method": "rev-vdW-DF2", "program": "VASP 6.6.1", "values": {"volume": 11.85, "a": 8.745, "b": 6.757, "c": 4.813}, "minus_measured": {"volume": 0.04, "a": 0.041, "b": -0.044, "c": 0.026}, "volume_above_measured_percent": 0.3, "magnetic_order": "antiferromagnetic"}, {"method": "revPBE+D3", "program": "our DFT code", "caution": "Some of these results are doubtful; see the notes after them.", "values": {"volume": 11.99, "a": 8.775, "b": 6.803, "c": 4.822}, "minus_measured": {"volume": 0.18, "a": 0.071, "b": 0.002, "c": 0.035}, "volume_above_measured_percent": 1.6, "magnetic_order": "antiferromagnetic", "vCPU_hours": 2.3, "longest_run": "Our DFT code, revPBE+D3 single point with band energies (48 atoms, 72 k-points, bands at 49 k-points, spin-polarised): 94 s on 16 vCPUs (Intel Xeon)"}, {"method": "rVV10", "program": "VASP 6.6.1", "values": {"volume": 12.05, "a": 8.802, "b": 6.802, "c": 4.829}, "minus_measured": {"volume": 0.24, "a": 0.098, "b": 0.001, "c": 0.042}, "volume_above_measured_percent": 2.0, "magnetic_order": "antiferromagnetic"}, {"method": "vdW-DF-cx", "program": "VASP 6.6.1", "values": {"volume": 11.72, "a": 8.729, "b": 6.716, "c": 4.798}, "minus_measured": {"volume": -0.09, "a": 0.025, "b": -0.085, "c": 0.011}, "volume_above_measured_percent": -0.7, "magnetic_order": "antiferromagnetic"}, {"method": "vdW-DF2", "program": "VASP 6.6.1", "values": {"volume": 12.68, "a": 8.899, "b": 6.981, "c": 4.9}, "minus_measured": {"volume": 0.87, "a": 0.195, "b": 0.18, "c": 0.113}, "volume_above_measured_percent": 7.4, "magnetic_order": "antiferromagnetic"}, {"method": "vdW-DF3-opt2", "program": "VASP 6.6.1", "values": {"volume": 11.76, "a": 8.732, "b": 6.732, "c": 4.801}, "minus_measured": {"volume": -0.05, "a": 0.028, "b": -0.069, "c": 0.014}, "volume_above_measured_percent": -0.4, "magnetic_order": "antiferromagnetic"}], "meta-GGAs": [{"method": "LAK", "program": "VASP 6.6.1", "values": {"volume": 12.01, "a": 8.74, "b": 6.863, "c": 4.804}, "minus_measured": {"volume": 0.2, "a": 0.036, "b": 0.062, "c": 0.017}, "volume_above_measured_percent": 1.7, "magnetic_order": "antiferromagnetic"}, {"method": "MS2", "program": "VASP 6.6.1", "values": {"volume": 11.86, "a": 8.715, "b": 6.808, "c": 4.799}, "minus_measured": {"volume": 0.05, "a": 0.011, "b": 0.007, "c": 0.012}, "volume_above_measured_percent": 0.5, "magnetic_order": "antiferromagnetic"}, {"method": "revTPSS", "program": "VASP 6.6.1", "values": {"volume": 11.99, "a": 8.745, "b": 6.818, "c": 4.828}, "minus_measured": {"volume": 0.18, "a": 0.041, "b": 0.017, "c": 0.041}, "volume_above_measured_percent": 1.6, "magnetic_order": "antiferromagnetic, undecided"}, {"method": "r²SCAN", "program": "our DFT code", "values": {"volume": 11.81, "a": 8.713, "b": 6.782, "c": 4.798}, "minus_measured": {"volume": 0.0, "a": 0.009, "b": -0.019, "c": 0.011}, "volume_above_measured_percent": 0.1, "magnetic_order": "antiferromagnetic", "vCPU_hours": 1.3, "H100_GPU_hours": 0.0012, "longest_run": "Our DFT code, r²SCAN single point with band energies (48 atoms, 72 k-points, bands at 39 k-points, spin-polarised): 63 s on 16 vCPUs (AMD EPYC)"}, {"method": "r²SCAN", "program": "VASP 6.6.1", "values": {"volume": 11.8, "a": 8.704, "b": 6.787, "c": 4.795}, "minus_measured": {"volume": -0.01, "a": 0.0, "b": -0.014, "c": 0.008}, "volume_above_measured_percent": 0.0, "magnetic_order": "antiferromagnetic"}, {"method": "r²SCAN", "program": "ABINIT 10.8.3", "values": {"volume": 11.78, "a": 8.71, "b": 6.771, "c": 4.795}, "minus_measured": {"volume": -0.03, "a": 0.006, "b": -0.03, "c": 0.008}, "volume_above_measured_percent": -0.2, "magnetic_order": "antiferromagnetic"}, {"method": "r²SCAN+D3", "program": "our DFT code", "caution": "Some of these results are doubtful; see the notes after them.", "values": {"volume": 11.64, "a": 8.701, "b": 6.733, "c": 4.77}, "minus_measured": {"volume": -0.17, "a": -0.003, "b": -0.068, "c": -0.017}, "volume_above_measured_percent": -1.4, "magnetic_order": "antiferromagnetic", "vCPU_hours": 1.6, "longest_run": "Our DFT code, r²SCAN+D3 single point with band energies (48 atoms, 72 k-points, bands at 4 k-points, spin-polarised): 68 s on 16 vCPUs (AMD EPYC)"}, {"method": "r²SCAN+D4", "program": "our DFT code", "values": {"volume": 11.66, "a": 8.701, "b": 6.741, "c": 4.773}, "minus_measured": {"volume": -0.15, "a": -0.003, "b": -0.06, "c": -0.014}, "volume_above_measured_percent": -1.2, "magnetic_order": "antiferromagnetic", "vCPU_hours": 2.4, "longest_run": "Our DFT code, r²SCAN+D4 single point with band energies (48 atoms, 72 k-points, bands at 39 k-points, spin-polarised): 2.8 min on 16 vCPUs (Intel Xeon)"}, {"method": "r²SCAN+rVV10", "program": "our DFT code", "values": {"volume": 11.61, "a": 8.704, "b": 6.721, "c": 4.762}, "minus_measured": {"volume": -0.2, "a": 0.0, "b": -0.08, "c": -0.025}, "volume_above_measured_percent": -1.7, "magnetic_order": "antiferromagnetic", "vCPU_hours": 1.9, "longest_run": "Our DFT code, r²SCAN+rVV10 single point with band energies (48 atoms, 72 k-points, bands at 39 k-points, spin-polarised): 70 s on 16 vCPUs (AMD EPYC)"}], "functionals with a Hubbard U": [{"method": "PBE+U", "program": "our DFT code", "values": {"volume": 12.52, "a": 8.836, "b": 6.939, "c": 4.901}, "minus_measured": {"volume": 0.71, "a": 0.132, "b": 0.138, "c": 0.114}, "volume_above_measured_percent": 6.0, "magnetic_order": "antiferromagnetic", "vCPU_hours": 1.2, "longest_run": "Our DFT code, PBE+U search for the lowest filling of the orbitals (24 atoms, 12 k-points, spin-polarised, light settings): 62 s on 4 vCPUs (AMD EPYC)"}, {"method": "r²SCAN+U", "program": "our DFT code", "values": {"volume": 11.92, "a": 8.752, "b": 6.8, "c": 4.808}, "minus_measured": {"volume": 0.11, "a": 0.048, "b": -0.001, "c": 0.021}, "volume_above_measured_percent": 1.0, "magnetic_order": "antiferromagnetic", "vCPU_hours": 1.7, "longest_run": "Our DFT code, r²SCAN+U single point (24 atoms, 144 k-points, spin-polarised): 3.4 min on 4 vCPUs (Intel Xeon Platinum 8259CL)"}], "hybrid functionals": [{"method": "B3LYP", "program": "our DFT code", "values": {"volume": 12.4, "a": 8.786, "b": 6.942, "c": 4.878}, "minus_measured": {"volume": 0.59, "a": 0.082, "b": 0.141, "c": 0.091}, "volume_above_measured_percent": 5.0, "magnetic_order": "antiferromagnetic", "vCPU_hours": 15, "longest_run": "Our DFT code, B3LYP single point (48 atoms, 12 k-points, spin-polarised): 11 min on 32 vCPUs (AMD EPYC)"}, {"method": "HSE06", "program": "our DFT code", "values": {"volume": 12.06, "a": 8.728, "b": 6.858, "c": 4.836}, "minus_measured": {"volume": 0.25, "a": 0.024, "b": 0.057, "c": 0.049}, "volume_above_measured_percent": 2.2, "magnetic_order": "antiferromagnetic", "vCPU_hours": 10, "longest_run": "Our DFT code, HSE06 single point (48 atoms, 12 k-points, spin-polarised): 5.1 min on 32 vCPUs (AMD EPYC)"}, {"method": "HSE06+D3", "program": "our DFT code", "caution": "Some of these results are doubtful; see the notes after them.", "values": {"volume": 11.66, "a": 8.698, "b": 6.741, "c": 4.773}, "minus_measured": {"volume": -0.15, "a": -0.006, "b": -0.06, "c": -0.014}, "volume_above_measured_percent": -1.2, "magnetic_order": "antiferromagnetic", "vCPU_hours": 12, "longest_run": "Our DFT code, HSE06+D3 single point (48 atoms, 12 k-points, spin-polarised): 8.1 min on 32 vCPUs (AMD EPYC)"}, {"method": "HSEsol", "program": "our DFT code", "values": {"volume": 11.6, "a": 8.66, "b": 6.728, "c": 4.78}, "minus_measured": {"volume": -0.21, "a": -0.044, "b": -0.073, "c": -0.007}, "volume_above_measured_percent": -1.7, "magnetic_order": "antiferromagnetic", "vCPU_hours": 45, "longest_run": "Our DFT code, HSEsol single point (48 atoms, 3×3×3 k-mesh, spin-polarised): 32 min on 16 vCPUs (Intel Xeon)"}, {"method": "PBE0", "program": "our DFT code", "values": {"volume": 12.04, "a": 8.726, "b": 6.852, "c": 4.833}, "minus_measured": {"volume": 0.23, "a": 0.022, "b": 0.051, "c": 0.046}, "volume_above_measured_percent": 2.0, "magnetic_order": "antiferromagnetic", "vCPU_hours": 13, "longest_run": "Our DFT code, PBE0 single point (48 atoms, 12 k-points, spin-polarised): 6.2 min on 32 vCPUs (AMD EPYC)"}, {"method": "r²SCAN0", "program": "our DFT code", "values": {"volume": 11.72, "a": 8.69, "b": 6.769, "c": 4.782}, "minus_measured": {"volume": -0.09, "a": -0.014, "b": -0.032, "c": -0.005}, "volume_above_measured_percent": -0.7, "magnetic_order": "antiferromagnetic", "vCPU_hours": 15, "longest_run": "Our DFT code, r²SCAN0 single point (48 atoms, 12 k-points, spin-polarised): 7.9 min on 32 vCPUs (AMD EPYC)"}, {"method": "r²SCANh", "program": "our DFT code", "values": {"volume": 11.77, "a": 8.704, "b": 6.775, "c": 4.792}, "minus_measured": {"volume": -0.04, "a": 0.0, "b": -0.026, "c": 0.005}, "volume_above_measured_percent": -0.3, "magnetic_order": "antiferromagnetic", "vCPU_hours": 11, "longest_run": "Our DFT code, r²SCANh single point (48 atoms, 12 k-points, spin-polarised): 7.7 min on 32 vCPUs (AMD EPYC)"}]}, "without_a_value": [{"methods": ["SCAN in VASP"], "why": "Our set-up doesn't run it."}, {"methods": ["r²SCAN-L in VASP"], "why": "Our set-up doesn't run it."}, {"methods": ["OFR2 in VASP"], "why": "Our set-up doesn't run it."}], "notes_on_the_results": {"notes_on_several_methods": [{"methods": ["PBE+D3", "revPBE+D3", "r²SCAN+D3", "HSE06+D3"], "note": "D3's coefficients change steeply with this crystal's size, which may have given it a false cell, energy, modulus or magnetic order."}]}}